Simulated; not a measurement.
{"formula": "Cr2O3", "space_group": "R-3c", "property": "cell", "units": {"volume": "Å³ per atom", "a": "Å", "c": "Å"}, "notes": ["The measured volume is a single paper's, mostly at room temperature, and other papers' can differ from it by 1 or 2%.", "A calculated cell leaves out zero-point and thermal expansion, unless its method names them.", "The starting structure is a measured one from the Crystallography Open Database, with 10 atoms in the primitive cell.", "The ground states with a U are in r²SCAN+U (U = 1 eV on Cr) and PBE+U (U = 2.8 eV on Cr).", "Each ground state has the lowest of a few collinear magnetic orders, which needn't be the real crystal's.", "A method without structure_from relaxed the crystal itself. Its time sums all of its runs on this crystal, with any search of magnetic orders. A method with structure_from starts from that ground state, whose runs its time leaves out, and so does one with relaxed_again_from, which then relaxes the crystal by its own method. Runs on elements and free atoms, which many crystals share, are mostly left out too. Machines differ, so like runs' times can differ severalfold. K-points are counted before symmetry."], "measured": [{"quantity": "volume", "value": 9.64, "conditions": "at an unlisted temperature", "source": "Sawada, Materials Research Bulletin, 1994; COD 9015000"}, {"quantity": "a", "value": 4.957, "conditions": "at an unlisted temperature", "source": "Sawada, Materials Research Bulletin, 1994; COD 9015000"}, {"quantity": "c", "value": 13.592, "conditions": "at an unlisted temperature", "source": "Sawada, Materials Research Bulletin, 1994; COD 9015000"}], "calculated": {"learned potentials": [{"method": "PET-OMATPES (a learned potential that was trained on r²SCAN), at its own relaxed structure and not DFT's", "program": "UPET 0.3.1; MACE 0.3.16; ASE 3.30", "calculation": "a look by learned potentials", "values": {"volume": 9.78}, "minus_measured": {"volume": 0.14}, "vCPU_hours": 0.4, "longest_run": "The learned potentials MACE-MPA-0, PET-MAD, PET-OMat and PET-OMATPES, relaxation in each (8 atoms): 48 s on 4 vCPUs (AMD EPYC)"}], "the local density approximation": [{"method": "LDA", "program": "our DFT code", "values": {"volume": 8.86, "a": 4.72, "c": 13.778}, "minus_measured": {"volume": -0.78, "a": -0.237, "c": 0.186}, "volume_above_measured_percent": -8.1, "magnetic_order": "antiferromagnetic", "vCPU_hours": 2.1, "longest_run": "Our DFT code, LDA relaxation (10 atoms, 6×6×6 k-mesh, spin-polarised, 6 steps): 2.5 min on 4 vCPUs (Intel Xeon)"}], "GGAs": [{"method": "AM05", "program": "VASP 6.6.1", "values": {"volume": 9.28, "a": 4.833, "c": 13.767}, "minus_measured": {"volume": -0.36, "a": -0.124, "c": 0.175}, "volume_above_measured_percent": -3.7, "magnetic_order": "antiferromagnetic"}, {"method": "BLYP", "program": "our DFT code", "values": {"volume": 10.05, "a": 5.002, "c": 13.911}, "minus_measured": {"volume": 0.41, "a": 0.045, "c": 0.319}, "volume_above_measured_percent": 4.2, "magnetic_order": "antiferromagnetic", "vCPU_hours": 0.42, "longest_run": "Our DFT code, BLYP single point (20 atoms, 64 k-points, spin-polarised, light settings): 42 s on 4 vCPUs (Intel Xeon)"}, {"method": "PBE", "program": "VASP 6.6.1", "values": {"volume": 9.73, "a": 4.939, "c": 13.817}, "minus_measured": {"volume": 0.09, "a": -0.018, "c": 0.225}, "volume_above_measured_percent": 0.9, "magnetic_order": "antiferromagnetic"}, {"method": "PBE", "program": "our DFT code", "values": {"volume": 9.72, "a": 4.938, "c": 13.807}, "minus_measured": {"volume": 0.08, "a": -0.019, "c": 0.215}, "volume_above_measured_percent": 0.8, "magnetic_order": "antiferromagnetic", "vCPU_hours": 0.48, "longest_run": "Our DFT code, PBE relaxation (20 atoms, 48 k-points, spin-polarised, 7 steps): 48 s on 16 vCPUs (Intel Xeon)"}, {"method": "PBEsol", "program": "our DFT code", "values": {"volume": 9.29, "a": 4.842, "c": 13.73}, "minus_measured": {"volume": -0.35, "a": -0.115, "c": 0.138}, "volume_above_measured_percent": -3.6, "magnetic_order": "antiferromagnetic", "vCPU_hours": 0.41, "longest_run": "Our DFT code, PBEsol relaxation (20 atoms, 60 k-points, spin-polarised, 7 steps): 39 s on 16 vCPUs (Intel Xeon)"}, {"method": "PBEsol", "program": "VASP 6.6.1", "values": {"volume": 9.31, "a": 4.843, "c": 13.742}, "minus_measured": {"volume": -0.33, "a": -0.114, "c": 0.15}, "volume_above_measured_percent": -3.5, "magnetic_order": "antiferromagnetic"}, {"method": "revPBE", "program": "our DFT code", "values": {"volume": 9.94, "a": 4.983, "c": 13.867}, "minus_measured": {"volume": 0.3, "a": 0.026, "c": 0.275}, "volume_above_measured_percent": 3.1, "magnetic_order": "antiferromagnetic", "vCPU_hours": 0.29, "longest_run": "Our DFT code, revPBE single point (20 atoms, 32 k-points, spin-polarised, light settings): 33 s on 4 vCPUs (Intel Xeon)"}, {"method": "RPBE", "program": "our DFT code", "values": {"volume": 10.02, "a": 4.999, "c": 13.893}, "minus_measured": {"volume": 0.38, "a": 0.042, "c": 0.301}, "volume_above_measured_percent": 3.9, "magnetic_order": "antiferromagnetic", "vCPU_hours": 0.36, "longest_run": "Our DFT code, RPBE single point with band energies (10 atoms, 432 k-points, bands at 12 k-points, spin-polarised): 1.7 min on 4 vCPUs (Intel Xeon)"}, {"method": "PBEsol, at 300 K with vibrations, on the crystal relaxed again in that", "program": "Our DFT code; the learned potential PET-OMat", "relaxed_again_from": "r²SCAN+U", "calculation": "quasi-harmonic phonons", "magnetic_order_of_its_ground_state": "antiferromagnetic", "notes": ["Learned potentials only chose its wavevectors and screened its stability."], "values": {"volume": 9.38}, "details": {"volume": "and 9.29 without them"}, "minus_measured": {"volume": -0.26}, "vCPU_hours": 16, "longest_run": "Our DFT code, PBEsol single point (40 atoms, 72 k-points, spin-polarised): 5.6 min on 16 vCPUs (Intel Xeon)"}], "GGAs with dispersion forces": [{"method": "BEEF-vdW", "program": "VASP 6.6.1", "values": {"volume": 9.94, "a": 4.993, "c": 13.812}, "minus_measured": {"volume": 0.3, "a": 0.036, "c": 0.22}, "volume_above_measured_percent": 3.1, "magnetic_order": "antiferromagnetic"}, {"method": "optB86b-vdW", "program": "VASP 6.6.1", "values": {"volume": 9.52, "a": 4.898, "c": 13.753}, "minus_measured": {"volume": -0.12, "a": -0.059, "c": 0.161}, "volume_above_measured_percent": -1.2, "magnetic_order": "antiferromagnetic"}, {"method": "optB88-vdW", "program": "VASP 6.6.1", "values": {"volume": 9.65, "a": 4.927, "c": 13.771}, "minus_measured": {"volume": 0.01, "a": -0.03, "c": 0.179}, "volume_above_measured_percent": 0.1, "magnetic_order": "antiferromagnetic"}, {"method": "PBE+D3", "program": "our DFT code", "values": {"volume": 9.55, "a": 4.905, "c": 13.749}, "minus_measured": {"volume": -0.09, "a": -0.052, "c": 0.157}, "volume_above_measured_percent": -1.0, "magnetic_order": "antiferromagnetic", "vCPU_hours": 0.37, "longest_run": "Our DFT code, PBE+D3 relaxation (10 atoms, 98 k-points, spin-polarised, 7 steps): 38 s on 4 vCPUs (Intel Xeon)"}, {"method": "rev-vdW-DF2", "program": "VASP 6.6.1", "values": {"volume": 9.54, "a": 4.9, "c": 13.76}, "minus_measured": {"volume": -0.1, "a": -0.057, "c": 0.168}, "volume_above_measured_percent": -1.1, "magnetic_order": "antiferromagnetic"}, {"method": "revPBE+D3", "program": "our DFT code", "values": {"volume": 9.59, "a": 4.917, "c": 13.74}, "minus_measured": {"volume": -0.05, "a": -0.04, "c": 0.148}, "volume_above_measured_percent": -0.5, "magnetic_order": "antiferromagnetic", "vCPU_hours": 0.47, "longest_run": "Our DFT code, revPBE+D3 single point with band energies (10 atoms, 432 k-points, bands at 55 k-points, spin-polarised): 67 s on 4 vCPUs (Intel Xeon)"}, {"method": "rVV10", "program": "VASP 6.6.1", "values": {"volume": 9.87, "a": 4.968, "c": 13.851}, "minus_measured": {"volume": 0.23, "a": 0.011, "c": 0.259}, "volume_above_measured_percent": 2.3, "magnetic_order": "antiferromagnetic"}, {"method": "vdW-DF-cx", "program": "VASP 6.6.1", "values": {"volume": 9.42, "a": 4.873, "c": 13.734}, "minus_measured": {"volume": -0.22, "a": -0.084, "c": 0.142}, "volume_above_measured_percent": -2.3, "magnetic_order": "antiferromagnetic"}, {"method": "vdW-DF2", "program": "VASP 6.6.1", "values": {"volume": 10.29, "a": 5.051, "c": 13.976}, "minus_measured": {"volume": 0.65, "a": 0.094, "c": 0.384}, "volume_above_measured_percent": 6.8, "magnetic_order": "antiferromagnetic"}, {"method": "vdW-DF3-opt2", "program": "VASP 6.6.1", "values": {"volume": 9.49, "a": 4.89, "c": 13.752}, "minus_measured": {"volume": -0.15, "a": -0.067, "c": 0.16}, "volume_above_measured_percent": -1.6, "magnetic_order": "antiferromagnetic"}], "meta-GGAs": [{"method": "LAK", "program": "VASP 6.6.1", "values": {"volume": 9.95, "a": 5.009, "c": 13.737}, "minus_measured": {"volume": 0.31, "a": 0.052, "c": 0.145}, "volume_above_measured_percent": 3.2, "magnetic_order": "antiferromagnetic"}, {"method": "MS2", "program": "VASP 6.6.1", "values": {"volume": 9.63, "a": 4.943, "c": 13.656}, "minus_measured": {"volume": -0.01, "a": -0.014, "c": 0.064}, "volume_above_measured_percent": -0.1, "magnetic_order": "antiferromagnetic"}, {"method": "r²SCAN", "program": "our DFT code", "values": {"volume": 9.63, "a": 4.944, "c": 13.642}, "minus_measured": {"volume": -0.01, "a": -0.013, "c": 0.05}, "volume_above_measured_percent": -0.2, "magnetic_order": "antiferromagnetic", "vCPU_hours": 0.63, "longest_run": "Our DFT code, r²SCAN single point with band energies (10 atoms, 432 k-points, bands at 12 k-points, spin-polarised): 81 s on 4 vCPUs (Intel Xeon)"}, {"method": "r²SCAN", "program": "VASP 6.6.1", "values": {"volume": 9.64, "a": 4.947, "c": 13.645}, "minus_measured": {"volume": 0.0, "a": -0.01, "c": 0.053}, "volume_above_measured_percent": 0.0, "magnetic_order": "antiferromagnetic"}, {"method": "r²SCAN", "program": "ABINIT 10.8.3", "values": {"volume": 9.64, "a": 4.946, "c": 13.647}, "minus_measured": {"volume": 0.0, "a": -0.011, "c": 0.055}, "volume_above_measured_percent": 0.0, "magnetic_order": "antiferromagnetic"}, {"method": "r²SCAN+D3", "program": "our DFT code", "values": {"volume": 9.56, "a": 4.931, "c": 13.612}, "minus_measured": {"volume": -0.08, "a": -0.026, "c": 0.02}, "volume_above_measured_percent": -0.9, "magnetic_order": "antiferromagnetic", "vCPU_hours": 0.85, "longest_run": "Our DFT code, r²SCAN+D3 single point with band energies (10 atoms, 432 k-points, bands at 12 k-points, spin-polarised): 89 s on 4 vCPUs (Intel Xeon)"}, {"method": "r²SCAN+D4", "program": "our DFT code", "values": {"volume": 9.54, "a": 4.929, "c": 13.605}, "minus_measured": {"volume": -0.1, "a": -0.028, "c": 0.013}, "volume_above_measured_percent": -1.0, "magnetic_order": "antiferromagnetic", "vCPU_hours": 0.49, "longest_run": "Our DFT code, r²SCAN+D4 relaxation (10 atoms, 98 k-points, spin-polarised, 6 steps): 40 s on 4 vCPUs (Intel Xeon)"}, {"method": "r²SCAN+rVV10", "program": "our DFT code", "values": {"volume": 9.55, "a": 4.931, "c": 13.609}, "minus_measured": {"volume": -0.09, "a": -0.026, "c": 0.017}, "volume_above_measured_percent": -0.9, "magnetic_order": "antiferromagnetic", "vCPU_hours": 0.9, "longest_run": "Our DFT code, r²SCAN+rVV10 relaxation (10 atoms, 98 k-points, spin-polarised, 6 steps): 53 s on 4 vCPUs (Intel Xeon)"}, {"method": "SCAN", "program": "VASP 6.6.1", "values": {"volume": 9.6, "a": 4.94, "c": 13.625}, "minus_measured": {"volume": -0.04, "a": -0.017, "c": 0.033}, "volume_above_measured_percent": -0.4, "magnetic_order": "antiferromagnetic"}], "functionals with a Hubbard U": [{"method": "PBE+U", "program": "our DFT code", "values": {"volume": 10.02, "a": 5.025, "c": 13.749}, "minus_measured": {"volume": 0.38, "a": 0.068, "c": 0.157}, "volume_above_measured_percent": 3.9, "magnetic_order": "antiferromagnetic", "vCPU_hours": 0.32, "longest_run": "Our DFT code, PBE+U relaxation (10 atoms, 108 k-points, spin-polarised, 5 steps): 38 s on 4 vCPUs (Intel Xeon)"}, {"method": "r²SCAN+U", "program": "our DFT code", "values": {"volume": 9.71, "a": 4.966, "c": 13.635}, "minus_measured": {"volume": 0.07, "a": 0.009, "c": 0.043}, "volume_above_measured_percent": 0.7, "magnetic_order": "antiferromagnetic", "vCPU_hours": 0.73, "longest_run": "Our DFT code, r²SCAN+U single point (10 atoms, 432 k-points, spin-polarised): 3.4 min on 4 vCPUs (Intel Xeon)"}, {"method": "r²SCAN+U, at 300 K with vibrations", "program": "Our DFT code; the learned potential PET-OMat", "structure_from": "r²SCAN+U", "calculation": "quasi-harmonic phonons", "magnetic_order_of_its_ground_state": "antiferromagnetic", "notes": ["Learned potentials only chose its wavevectors and screened its stability."], "values": {"volume": 9.8}, "details": {"volume": "and 9.71 without them"}, "minus_measured": {"volume": 0.16}, "vCPU_hours": 24, "longest_run": "Our DFT code, r²SCAN+U single point (40 atoms, 48 k-points, spin-polarised): 6.2 min on 16 vCPUs (Intel Xeon)"}], "hybrid functionals": [{"method": "B3LYP", "program": "our DFT code", "values": {"volume": 9.86, "a": 4.991, "c": 13.712}, "minus_measured": {"volume": 0.22, "a": 0.034, "c": 0.12}, "volume_above_measured_percent": 2.3, "magnetic_order": "antiferromagnetic", "vCPU_hours": 2.5, "longest_run": "Our DFT code, B3LYP single point with band energies (10 atoms, 108 k-points, bands at 4 k-points, spin-polarised): 2.4 min on 16 vCPUs (Intel Xeon)"}, {"method": "HSE06", "program": "our DFT code", "values": {"volume": 9.61, "a": 4.949, "c": 13.589}, "minus_measured": {"volume": -0.03, "a": -0.008, "c": -0.003}, "volume_above_measured_percent": -0.3, "magnetic_order": "antiferromagnetic", "vCPU_hours": 3.2, "longest_run": "Our DFT code, HSE06 single point with band energies (10 atoms, 108 k-points, bands at 4 k-points, spin-polarised): 4.4 min on 16 vCPUs (Intel Xeon)"}, {"method": "HSE06+D3", "program": "our DFT code", "values": {"volume": 9.45, "a": 4.919, "c": 13.523}, "minus_measured": {"volume": -0.19, "a": -0.038, "c": -0.069}, "volume_above_measured_percent": -2.0, "magnetic_order": "antiferromagnetic", "vCPU_hours": 4.1, "longest_run": "Our DFT code, HSE06 single point with band energies (10 atoms, 108 k-points, bands at 4 k-points, spin-polarised): 5.1 min on 16 vCPUs (Intel Xeon)"}, {"method": "HSEsol", "program": "our DFT code", "values": {"volume": 9.37, "a": 4.905, "c": 13.489}, "minus_measured": {"volume": -0.27, "a": -0.052, "c": -0.103}, "volume_above_measured_percent": -2.8, "magnetic_order": "antiferromagnetic", "vCPU_hours": 4.8, "longest_run": "Our DFT code, HSEsol relaxation (10 atoms, 4×4×4 k-mesh, spin-polarised, 6 steps): 9.4 min on 16 vCPUs (Intel Xeon)"}, {"method": "PBE0", "program": "our DFT code", "values": {"volume": 9.61, "a": 4.95, "c": 13.586}, "minus_measured": {"volume": -0.03, "a": -0.007, "c": -0.006}, "volume_above_measured_percent": -0.3, "magnetic_order": "antiferromagnetic", "vCPU_hours": 2.3, "longest_run": "Our DFT code, PBE0 single point with band energies (10 atoms, 108 k-points, bands at 4 k-points, spin-polarised): 2.3 min on 16 vCPUs (Intel Xeon)"}, {"method": "r²SCAN0", "program": "our DFT code", "values": {"volume": 9.55, "a": 4.942, "c": 13.542}, "minus_measured": {"volume": -0.09, "a": -0.015, "c": -0.05}, "volume_above_measured_percent": -1.0, "magnetic_order": "antiferromagnetic", "vCPU_hours": 2.7, "longest_run": "Our DFT code, r²SCAN0 single point with band energies (10 atoms, 108 k-points, bands at 4 k-points, spin-polarised): 2.4 min on 16 vCPUs (Intel Xeon)"}, {"method": "r²SCANh", "program": "our DFT code", "values": {"volume": 9.6, "a": 4.946, "c": 13.593}, "minus_measured": {"volume": -0.04, "a": -0.011, "c": 0.001}, "volume_above_measured_percent": -0.4, "magnetic_order": "antiferromagnetic", "vCPU_hours": 2.6, "longest_run": "Our DFT code, r²SCANh relaxation (10 atoms, 4×4×4 k-mesh, spin-polarised, 4 steps): 2.3 min on 16 vCPUs (Intel Xeon)"}]}, "without_a_value": [{"methods": ["revTPSS in VASP"], "why": "It gave no result. The electrons did not reach self-consistency."}, {"methods": ["r²SCAN-L in VASP"], "why": "Our set-up doesn't run it."}, {"methods": ["OFR2 in VASP"], "why": "Our set-up doesn't run it."}, {"methods": ["AFQMC on the volume"], "why": "Our set-up doesn't run it: As it's set up here, AFQMC walks closed shells at one k-point, so it takes only an insulator without moments, and this crystal isn't one."}]}